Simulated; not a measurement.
{"formula": "GdRh2", "space_group": "Fd-3m", "property": "formation and cohesive energy", "units": {"formation energy": "eV per atom", "cohesive energy": "eV per atom"}, "notes": ["A measured enthalpy of formation is usually for about 298 K, and from the elements in their standard states. It includes zero-point motion and the heat that the compound and its elements take up from 0 K, which a calculated formation energy leaves out.", "The starting structure is a calculated one from the Materials Project, with 6 atoms in the primitive cell.", "Each ground state has the lowest of a few collinear magnetic orders, which needn't be the real crystal's.", "A method without structure_from relaxed the crystal itself. Its time sums all of its runs on this crystal, with any search of magnetic orders. A method with structure_from starts from that ground state, whose runs its time leaves out, and so does one with relaxed_again_from, which then relaxes the crystal by its own method. Runs on elements and free atoms, which many crystals share, are mostly left out too. Machines differ, so like runs' times can differ severalfold. K-points are counted before symmetry."], "measured": [{"quantity": "enthalpy of formation", "value": -0.678, "conditions": "give or take 0.017, by direct synthesis calorimetry, taken here to be of the form with space group Fd-3m", "source": "Guo and Kleppa, Journal of Alloys and Compounds, 1995"}, {"quantity": "cohesive energy", "value": 5.9, "conditions": "as an enthalpy, which we made from the first enthalpy of formation above and the elements' measured enthalpies of atomisation at 298 K", "source": "for the elements, Li, A Compendium of Geochemistry, 2000, Table I-2, mostly from the NBS tables of 1982", "remark": "Vibrations, and the free atoms' spin–orbit coupling, usually put such a value below the cohesive energy that is calculated without them, most of all with light or with heavy elements."}], "calculated": {"learned potentials": [{"method": "MACE-MPA-0 (a learned potential that was trained on PBE), at its own relaxed structure and not DFT's", "program": "UPET 0.3.1; MACE 0.3.16; ASE 3.30", "values": {"formation energy": -0.726}, "minus_measured": {"formation energy": -0.048}, "vCPU_hours": 0.26, "longest_run": "The learned potentials MACE-MPA-0, PET-OMat and PET-OMATPES, relaxation in each (24 atoms): 37 s on 4 vCPUs (AMD EPYC)", "time_is_shared_with": ["PET-OMATPES", "PET-OMat"]}, {"method": "PET-OMat (a learned potential that was trained on PBE), at its own relaxed structure and not DFT's", "program": "UPET 0.3.1; MACE 0.3.16; ASE 3.30", "values": {"formation energy": -0.704}, "minus_measured": {"formation energy": -0.026}, "vCPU_hours": 0.26, "longest_run": "The learned potentials MACE-MPA-0, PET-OMat and PET-OMATPES, relaxation in each (24 atoms): 37 s on 4 vCPUs (AMD EPYC)", "time_is_shared_with": ["PET-OMATPES", "MACE-MPA-0"]}, {"method": "PET-OMATPES (a learned potential that was trained on r²SCAN), at its own relaxed structure and not DFT's", "program": "UPET 0.3.1; MACE 0.3.16; ASE 3.30", "values": {"formation energy": -0.738}, "minus_measured": {"formation energy": -0.06}, "vCPU_hours": 0.26, "longest_run": "The learned potentials MACE-MPA-0, PET-OMat and PET-OMATPES, relaxation in each (24 atoms): 37 s on 4 vCPUs (AMD EPYC)", "time_is_shared_with": ["PET-OMat", "MACE-MPA-0"]}], "the local density approximation": [{"method": "LDA", "program": "our DFT code", "notes": ["Its formation energy is from hcp Gd (space group P6_3/mmc, antiferromagnetic in LDA, unlike the real metal) and fcc Rh (space group Fm-3m).", "Its PAW files were made for PBE, and in tests two programs' LDA formation energies typically differed by 0.01 eV per atom, and by 0.02 in oxides."], "values": {"formation energy": -0.729}, "minus_measured": {"formation energy": -0.051}, "magnetic_order": "ferromagnetic, undecided", "vCPU_hours": 0.26, "longest_run": "Our DFT code, LDA single point (12 atoms, 256 k-points, spin-polarised, light settings): 40 s on 4 vCPUs (Intel Xeon)"}], "GGAs": [{"method": "AM05", "program": "VASP 6.6.1", "values": {"formation energy": -0.691}, "minus_measured": {"formation energy": -0.013}, "magnetic_order": "ferromagnetic, undecided", "notes_on_the_results": {"notes": ["Its formation energy is from hcp Gd (space group P6_3/mmc, antiferromagnetic in AM05, unlike the real metal) and fcc Rh (space group Fm-3m)."]}}, {"method": "BLYP", "program": "our DFT code", "notes": ["Its formation energy is from hcp Gd (space group P6_3/mmc, antiferromagnetic in BLYP, unlike the real metal) and fcc Rh (space group Fm-3m)."], "values": {"formation energy": -0.783}, "minus_measured": {"formation energy": -0.105}, "magnetic_order": "ferromagnetic, undecided", "vCPU_hours": 0.29, "longest_run": "Our DFT code, BLYP single point (12 atoms, 216 k-points, spin-polarised, light settings): 56 s on 4 vCPUs (Intel Xeon)"}, {"method": "PBE", "program": "VASP 6.6.1", "notes": ["Its formation energy is from hcp Gd (space group P6_3/mmc, antiferromagnetic in PBE, unlike the real metal) and fcc Rh (space group Fm-3m)."], "values": {"formation energy": -0.711}, "minus_measured": {"formation energy": -0.033}, "magnetic_order": "ferromagnetic, undecided"}, {"method": "PBE", "program": "our DFT code", "notes": ["Its formation energy is from hcp Gd (space group P6_3/mmc, antiferromagnetic in PBE, unlike the real metal) and fcc Rh (space group Fm-3m)."], "values": {"formation energy": -0.713}, "minus_measured": {"formation energy": -0.035}, "magnetic_order": "ferromagnetic", "vCPU_hours": 0.28, "longest_run": "Our DFT code, PBE single point (12 atoms, 256 k-points, spin-polarised, light settings): 42 s on 4 vCPUs (Intel Xeon)"}, {"method": "PBEsol", "program": "our DFT code", "notes": ["Its formation energy is from hcp Gd (space group P6_3/mmc, antiferromagnetic in PBEsol, unlike the real metal) and fcc Rh (space group Fm-3m)."], "values": {"formation energy": -0.71}, "minus_measured": {"formation energy": -0.032}, "magnetic_order": "ferromagnetic", "vCPU_hours": 0.22, "longest_run": "Our DFT code, PBEsol single point (12 atoms, 256 k-points, spin-polarised, light settings): 43 s on 4 vCPUs (Intel Xeon)"}, {"method": "PBEsol", "program": "VASP 6.6.1", "notes": ["Its formation energy is from hcp Gd (space group P6_3/mmc, antiferromagnetic in PBEsol, unlike the real metal) and fcc Rh (space group Fm-3m)."], "values": {"formation energy": -0.709}, "minus_measured": {"formation energy": -0.031}, "magnetic_order": "ferromagnetic, undecided"}, {"method": "revPBE", "program": "our DFT code", "values": {"formation energy": -0.706}, "minus_measured": {"formation energy": -0.028}, "magnetic_order": "ferromagnetic", "vCPU_hours": 0.26, "longest_run": "Our DFT code, revPBE single point with band energies (6 atoms, 1,024 k-points, bands at 72 k-points, spin-polarised): 31 s on 4 vCPUs (Intel Xeon)"}, {"method": "RPBE", "program": "our DFT code", "values": {"formation energy": -0.702}, "minus_measured": {"formation energy": -0.024}, "magnetic_order": "ferromagnetic", "vCPU_hours": 0.29, "longest_run": "Our DFT code, RPBE single point (12 atoms, 216 k-points, spin-polarised, light settings): 54 s on 4 vCPUs (Intel Xeon)"}], "GGAs with dispersion forces": [{"method": "BEEF-vdW", "program": "VASP 6.6.1", "values": {"formation energy": -0.722}, "minus_measured": {"formation energy": -0.044}, "magnetic_order": "ferromagnetic, undecided", "notes_on_the_results": {"notes": ["Its formation energy is from hcp Gd (space group P6_3/mmc, antiferromagnetic in BEEF-vdW, unlike the real metal) and fcc Rh (space group Fm-3m)."]}}, {"method": "optB86b-vdW", "program": "VASP 6.6.1", "values": {"formation energy": -0.73}, "minus_measured": {"formation energy": -0.052}, "magnetic_order": "ferromagnetic, undecided", "notes_on_the_results": {"notes": ["Its formation energy is from hcp Gd (space group P6_3/mmc, antiferromagnetic in optB86b-vdW, unlike the real metal) and fcc Rh (space group Fm-3m)."]}}, {"method": "optB88-vdW", "program": "VASP 6.6.1", "values": {"formation energy": -0.758}, "minus_measured": {"formation energy": -0.08}, "magnetic_order": "ferromagnetic, undecided", "notes_on_the_results": {"notes": ["Its formation energy is from hcp Gd (space group P6_3/mmc, antiferromagnetic in optB88-vdW, unlike the real metal) and fcc Rh (space group Fm-3m)."]}}, {"method": "PBE+D3", "program": "our DFT code", "values": {"formation energy": -0.733}, "minus_measured": {"formation energy": -0.055}, "magnetic_order": "ferromagnetic", "vCPU_hours": 0.29, "longest_run": "Our DFT code, PBE+D3 single point (12 atoms, 216 k-points, spin-polarised, light settings): 55 s on 4 vCPUs (Intel Xeon)", "notes_on_the_results": {"notes": ["Its formation energy is from hcp Gd (space group P6_3/mmc, antiferromagnetic in PBE+D3, unlike the real metal) and fcc Rh (space group Fm-3m)."]}}, {"method": "rev-vdW-DF2", "program": "VASP 6.6.1", "values": {"formation energy": -0.728}, "minus_measured": {"formation energy": -0.05}, "magnetic_order": "ferromagnetic, undecided", "notes_on_the_results": {"notes": ["Its formation energy is from hcp Gd (space group P6_3/mmc, antiferromagnetic in rev-vdW-DF2, unlike the real metal) and fcc Rh (space group Fm-3m)."]}}, {"method": "revPBE+D3", "program": "our DFT code", "values": {"formation energy": -0.731}, "minus_measured": {"formation energy": -0.053}, "magnetic_order": "ferromagnetic", "vCPU_hours": 0.22, "longest_run": "Our DFT code, revPBE+D3 single point with band energies (6 atoms, 1,024 k-points, bands at 83 k-points, spin-polarised): 37 s on 4 vCPUs (Intel Xeon)", "notes_on_the_results": {"notes": ["Its formation energy is from hcp Gd (space group P6_3/mmc, antiferromagnetic in revPBE+D3, unlike the real metal) and fcc Rh (space group Fm-3m)."]}}, {"method": "rVV10", "program": "VASP 6.6.1", "values": {"formation energy": -0.725}, "minus_measured": {"formation energy": -0.047}, "magnetic_order": "ferromagnetic, undecided", "notes_on_the_results": {"notes": ["Its formation energy is from hcp Gd (space group P6_3/mmc, antiferromagnetic in rVV10, unlike the real metal) and fcc Rh (space group Fm-3m)."]}}, {"method": "vdW-DF-cx", "program": "VASP 6.6.1", "values": {"formation energy": -0.721}, "minus_measured": {"formation energy": -0.043}, "magnetic_order": "ferromagnetic, undecided", "notes_on_the_results": {"notes": ["Its formation energy is from hcp Gd (space group P6_3/mmc, antiferromagnetic in vdW-DF-cx, unlike the real metal) and fcc Rh (space group Fm-3m)."]}}, {"method": "vdW-DF2", "program": "VASP 6.6.1", "values": {"formation energy": -0.773}, "minus_measured": {"formation energy": -0.095}, "magnetic_order": "ferromagnetic, undecided", "notes_on_the_results": {"notes": ["Its formation energy is from hcp Gd (space group P6_3/mmc, antiferromagnetic in vdW-DF2, unlike the real metal) and fcc Rh (space group Fm-3m)."]}}, {"method": "vdW-DF3-opt2", "program": "VASP 6.6.1", "values": {"formation energy": -0.729}, "minus_measured": {"formation energy": -0.051}, "magnetic_order": "ferromagnetic, undecided", "notes_on_the_results": {"notes": ["Its formation energy is from hcp Gd (space group P6_3/mmc, antiferromagnetic in vdW-DF3-opt2, unlike the real metal) and fcc Rh (space group Fm-3m)."]}}, {"method": "BEEF-vdW, with its ensemble's spread", "program": "VASP 6.6.1", "relaxed_again_from": "r²SCAN", "magnetic_order_of_its_ground_state": "ferromagnetic", "uncertainty_of_the_calculation": {"formation energy": 0.08}, "values": {"formation energy": -0.722}, "minus_measured": {"formation energy": -0.044}}], "meta-GGAs": [{"method": "LAK", "program": "VASP 6.6.1", "values": {"formation energy": -0.679}, "minus_measured": {"formation energy": -0.001}, "magnetic_order": "ferromagnetic"}, {"method": "r²SCAN", "program": "our DFT code", "values": {"formation energy": -0.736, "cohesive energy": 5.7}, "minus_measured": {"formation energy": -0.058, "cohesive energy": -0.2}, "magnetic_order": "ferromagnetic", "vCPU_hours": 0.41, "longest_run": "Our DFT code, r²SCAN single point (24 atoms, 108 k-points, spin-polarised, light settings): 27 s on 16 vCPUs (AMD EPYC)"}, {"method": "r²SCAN", "program": "VASP 6.6.1", "values": {"formation energy": -0.738, "cohesive energy": 5.69}, "minus_measured": {"formation energy": -0.06, "cohesive energy": -0.21}, "magnetic_order": "ferromagnetic"}, {"method": "r²SCAN", "program": "ABINIT 10.8.3", "values": {"formation energy": -0.723}, "minus_measured": {"formation energy": -0.045}, "magnetic_order": "ferromagnetic"}, {"method": "r²SCAN+D3", "program": "our DFT code", "values": {"formation energy": -0.748}, "minus_measured": {"formation energy": -0.07}, "magnetic_order": "ferromagnetic", "vCPU_hours": 0.52, "longest_run": "Our DFT code, r²SCAN+D3 single point with band energies (6 atoms, 1,024 k-points, bands at 83 k-points, spin-polarised): 39 s on 4 vCPUs (Intel Xeon)"}, {"method": "r²SCAN+D4", "program": "our DFT code", "values": {"formation energy": -0.727}, "minus_measured": {"formation energy": -0.049}, "magnetic_order": "ferromagnetic", "vCPU_hours": 0.44, "longest_run": "Our DFT code, r²SCAN+D4 single point (12 atoms, 256 k-points, spin-polarised, light settings): 48 s on 4 vCPUs (Intel Xeon)"}, {"method": "r²SCAN+rVV10", "program": "our DFT code", "values": {"formation energy": -0.735, "cohesive energy": 6.05}, "minus_measured": {"formation energy": -0.057, "cohesive energy": 0.15}, "magnetic_order": "ferromagnetic", "vCPU_hours": 0.41, "longest_run": "Our DFT code, r²SCAN+rVV10 single point (24 atoms, 108 k-points, spin-polarised, light settings): 24 s on 16 vCPUs (AMD EPYC)"}], "hybrid functionals": [{"method": "B3LYP", "program": "our DFT code", "values": {"formation energy": -0.888}, "minus_measured": {"formation energy": -0.21}, "magnetic_order": "ferromagnetic, undecided", "vCPU_hours": 9.2, "longest_run": "Our DFT code, B3LYP relaxation (12 atoms, 64 k-points, spin-polarised, 5 steps): 20 min on 16 vCPUs (Intel Xeon)"}, {"method": "HSE06", "program": "our DFT code", "values": {"formation energy": -0.799}, "minus_measured": {"formation energy": -0.121}, "magnetic_order": "ferromagnetic, undecided", "vCPU_hours": 4.5, "longest_run": "Our DFT code, HSE06 relaxation (12 atoms, 64 k-points, spin-polarised, 4 steps): 6.3 min on 16 vCPUs (AMD EPYC)"}, {"method": "HSE06+D3", "program": "our DFT code", "values": {"formation energy": -0.862}, "minus_measured": {"formation energy": -0.184}, "magnetic_order": "ferromagnetic, undecided", "vCPU_hours": 5.1, "longest_run": "Our DFT code, HSE06+D3 relaxation (12 atoms, 64 k-points, spin-polarised, 5 steps): 7.2 min on 16 vCPUs (AMD EPYC)"}, {"method": "HSEsol", "program": "our DFT code", "values": {"formation energy": -0.81}, "minus_measured": {"formation energy": -0.132}, "magnetic_order": "ferromagnetic, undecided", "vCPU_hours": 7.7, "longest_run": "Our DFT code, HSEsol relaxation (12 atoms, 64 k-points, spin-polarised, 5 steps): 15 min on 16 vCPUs (Intel Xeon)"}, {"method": "PBE0", "program": "our DFT code", "values": {"formation energy": -0.818}, "minus_measured": {"formation energy": -0.14}, "magnetic_order": "ferromagnetic, undecided", "vCPU_hours": 7.5, "longest_run": "Our DFT code, PBE0 relaxation (12 atoms, 64 k-points, spin-polarised, 4 steps): 12 min on 16 vCPUs (Intel Xeon)"}, {"method": "r²SCAN0", "program": "our DFT code", "notes": ["Its formation energy is from hcp Gd (space group P6_3/mmc, antiferromagnetic in the lowest state that our search found in r²SCAN0, unlike the real metal) and fcc Rh (space group Fm-3m)."], "values": {"formation energy": -0.843}, "minus_measured": {"formation energy": -0.165}, "magnetic_order": "ferromagnetic, undecided", "vCPU_hours": 11, "longest_run": "Our DFT code, r²SCAN0 relaxation (12 atoms, 64 k-points, spin-polarised, 5 steps): 24 min on 16 vCPUs (Intel Xeon)"}, {"method": "r²SCANh", "program": "our DFT code", "values": {"formation energy": -0.78}, "minus_measured": {"formation energy": -0.102}, "magnetic_order": "ferromagnetic, undecided", "vCPU_hours": 5.0, "longest_run": "Our DFT code, r²SCANh relaxation (12 atoms, 64 k-points, spin-polarised, 4 steps): 5.9 min on 16 vCPUs (AMD EPYC)"}], "the RPA": [{"method": "RPA", "program": "VASP 6.6.1", "structure_from": "r²SCAN", "magnetic_order_of_its_ground_state": "ferromagnetic", "uncertainty_of_the_calculation": {"formation energy": 0.05}, "notes": ["In our two tests on magnetic alloys the RPA was no surer than r²SCAN: both came within 0.02 eV per atom of CoPt's measured formation enthalpy, and bound FePt about 0.1 too strongly.", "The RPA's orbitals, r²SCAN's and not PBEsol's, were chosen here partly because they matched measured energies and volumes slightly better, in tests that may have included this crystal."], "values": {"formation energy": -0.7}, "minus_measured": {"formation energy": -0.02}}]}, "without_a_value": [{"methods": ["SCAN in VASP"], "why": "Our set-up doesn't run it."}, {"methods": ["revTPSS in VASP"], "why": "Our set-up doesn't run it."}, {"methods": ["MS2 in VASP"], "why": "Our set-up doesn't run it."}, {"methods": ["r²SCAN-L in VASP"], "why": "Our set-up doesn't run it."}, {"methods": ["OFR2 in VASP"], "why": "Our set-up doesn't run it."}, {"methods": ["AFQMC on cohesion, on r²SCAN in our DFT code"], "why": "Our set-up doesn't run it: AFQMC isn't set up for Gd, for want of an atomic dataset with which its Hartree–Fock and RPA parts are known to be sound."}, {"methods": ["diffusion Monte Carlo on cohesion, on r²SCAN in our DFT code"], "why": "Our set-up doesn't run it: This tool has no energy for a free atom of Gd."}]}